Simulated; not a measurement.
{"formula": "Ca", "space_group": "Fm-3m", "property": "heat capacity and entropy", "units": {"heat capacity": "J/(K·mol of atoms)", "standard entropy": "J/(K·mol of atoms)"}, "notes": ["A measured heat capacity is at constant pressure, and so tends to lie above one at constant volume. It also includes any share of the spins and of the conduction electrons.", "A measured entropy includes any share of the spins and of the conduction electrons, and what expansion adds, which a value at a fixed volume leaves out.", "The starting structure is a measured one from the Crystallography Open Database, with 1 atom in the primitive cell.", "A method without structure_from relaxed the crystal itself. Its time sums all of its runs on this crystal, with any search of magnetic orders. A method with structure_from starts from that ground state, whose runs its time leaves out, and so does one with relaxed_again_from, which then relaxes the crystal by its own method. Runs on elements and free atoms, which many crystals share, are mostly left out too. Machines differ, so like runs' times can differ severalfold. K-points are counted before symmetry."], "measured": [{"quantity": "heat capacity", "value": 25.9, "conditions": "at 298 K, from a thermochemical table", "source": "quoted by the CRC Handbook of Chemistry and Physics, 2000"}, {"quantity": "standard entropy", "value": 41.6, "conditions": "at 298 K", "source": "quoted by the CRC Handbook of Chemistry and Physics, 2000"}], "calculated": {"learned potentials": [{"method": "PET-MAD, quasi-harmonic to first order, at constant pressure, on a structure that the potential relaxed and DFT didn't, at 300 K", "program": "the learned potential PET-MAD", "relaxed_again_from": "r²SCAN", "calculation": "quasi-harmonic phonons in a learned potential", "values": {"heat capacity": 24.7}, "minus_measured": {"heat capacity": -1.2}, "vCPU_hours": 0.033, "longest_run": "The learned potential PET-MAD, relaxation, and quasi-harmonic phonons in supercells (1-atom unit cell): 20 s on 4 vCPUs (AMD EPYC)"}, {"method": "PET-OMAD, quasi-harmonic to first order, at constant pressure, on a structure that the potential relaxed and DFT didn't, at 300 K", "program": "the learned potential PET-OMAD", "relaxed_again_from": "r²SCAN", "calculation": "quasi-harmonic phonons in a learned potential", "values": {"heat capacity": 24.8}, "minus_measured": {"heat capacity": -1.1}, "vCPU_hours": 0.029, "longest_run": "The learned potential PET-OMAD, relaxation, and quasi-harmonic phonons in supercells (1-atom unit cell): 18 s on 4 vCPUs (AMD EPYC)"}, {"method": "PET-OMat, quasi-harmonic to first order, at constant pressure, on a structure that the potential relaxed and DFT didn't, at 300 K", "program": "the learned potential PET-OMat", "relaxed_again_from": "r²SCAN", "calculation": "quasi-harmonic phonons in a learned potential", "values": {"heat capacity": 24.9}, "minus_measured": {"heat capacity": -1.0}, "vCPU_hours": 0.03, "longest_run": "The learned potential PET-OMat, relaxation, and quasi-harmonic phonons in supercells (1-atom unit cell): 19 s on 4 vCPUs (AMD EPYC)"}], "GGAs": [{"method": "PBEsol, quasi-harmonic to first order, at constant pressure, with the electrons' part, if any, at 300 K, on the crystal relaxed again in that", "program": "The DFT code; the learned potential PET-OMAD; the learned potential PET-MAD; the learned potential PET-OMat", "relaxed_again_from": "r²SCAN", "calculation": "quasi-harmonic phonons", "notes": ["Learned potentials only chose its wavevectors and screened its stability."], "values": {"heat capacity": 25.6}, "minus_measured": {"heat capacity": -0.3}, "vCPU_hours": 0.17, "longest_run": "PBEsol single point (6 atoms, 126 k-points): 10 s on 4 vCPUs (AMD EPYC)"}], "meta-GGAs": [{"method": "r²SCAN, quasi-harmonic to first order, at constant pressure, with the electrons' part, if any, at 300 K", "program": "The DFT code; the learned potential PET-OMAD; the learned potential PET-MAD; the learned potential PET-OMat", "structure_from": "r²SCAN", "calculation": "quasi-harmonic phonons", "notes": ["Learned potentials only chose its wavevectors and screened its stability."], "values": {"heat capacity": 25.5}, "minus_measured": {"heat capacity": -0.4}, "vCPU_hours": 0.34, "longest_run": "r²SCAN single point (6 atoms, 126 k-points): 27 s on 4 vCPUs (AMD EPYC)"}]}}